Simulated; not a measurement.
{"formula": "RhSi", "space_group": "P2_1/c", "property": "cell", "units": {"volume": "Å³ per atom", "a": "Å", "b": "Å", "c": "Å", "β": "degrees"}, "notes": ["The measured volume is a single paper's, mostly at room temperature, and other papers' can differ from it by 1 or 2%.", "A calculated cell leaves out zero-point and thermal expansion, unless its method names them.", "The starting structure is a measured one from the Crystallography Open Database, with 8 atoms in the primitive cell.", "The measured cell has been carried to the calculated one's setting, which needn't be its paper's.", "A method without structure_from relaxed the crystal itself. Its time sums all of its runs on this crystal, with any search of magnetic orders. A method with structure_from starts from that ground state, whose runs its time leaves out, and so does one with relaxed_again_from, which then relaxes the crystal by its own method. Runs on elements and free atoms, which many crystals share, are mostly left out too. Machines differ, so like runs' times can differ severalfold. K-points are counted before symmetry."], "measured": [{"quantity": "volume", "value": 13.04, "conditions": "at an unlisted temperature", "source": "Schellenberg et al., Journal of the Less-Common Metals 109, 261, 1985; COD 1540903"}, {"quantity": "a", "value": 4.588, "conditions": "at an unlisted temperature", "source": "Schellenberg et al., Journal of the Less-Common Metals 109, 261, 1985; COD 1540903"}, {"quantity": "b", "value": 4.568, "conditions": "at an unlisted temperature", "source": "Schellenberg et al., Journal of the Less-Common Metals 109, 261, 1985; COD 1540903"}, {"quantity": "c", "value": 5.535, "conditions": "at an unlisted temperature", "source": "Schellenberg et al., Journal of the Less-Common Metals 109, 261, 1985; COD 1540903"}, {"quantity": "β", "value": 115.92, "conditions": "at an unlisted temperature", "source": "Schellenberg et al., Journal of the Less-Common Metals 109, 261, 1985; COD 1540903"}], "calculated": {"learned potentials": [{"method": "MACE-MPA-0 (a learned potential that was trained on PBE), at its own relaxed structure and not DFT's", "program": "UPET 0.3.1; MACE 0.3.16; ASE 3.30", "calculation": "a look by learned potentials", "values": {"volume": 13.42}, "minus_measured": {"volume": 0.38}, "vCPU_hours": 0.33, "longest_run": "The learned potentials MACE-MPA-0, PET-MAD, PET-OMat and PET-OMATPES, relaxation in each (18 atoms): 42 s on 4 vCPUs (AMD EPYC)", "time_is_shared_with": ["PET-MAD", "PET-OMATPES", "PET-OMat"]}, {"method": "PET-MAD (a learned potential that was trained on r²SCAN), at its own relaxed structure and not DFT's", "program": "UPET 0.3.1; MACE 0.3.16; ASE 3.30", "calculation": "a look by learned potentials", "values": {"volume": 13.26}, "minus_measured": {"volume": 0.22}, "vCPU_hours": 0.33, "longest_run": "The learned potentials MACE-MPA-0, PET-MAD, PET-OMat and PET-OMATPES, relaxation in each (18 atoms): 42 s on 4 vCPUs (AMD EPYC)", "time_is_shared_with": ["PET-OMATPES", "PET-OMat", "MACE-MPA-0"]}, {"method": "PET-OMat (a learned potential that was trained on PBE), at its own relaxed structure and not DFT's", "program": "UPET 0.3.1; MACE 0.3.16; ASE 3.30", "calculation": "a look by learned potentials", "values": {"volume": 13.47}, "minus_measured": {"volume": 0.43}, "vCPU_hours": 0.33, "longest_run": "The learned potentials MACE-MPA-0, PET-MAD, PET-OMat and PET-OMATPES, relaxation in each (18 atoms): 42 s on 4 vCPUs (AMD EPYC)", "time_is_shared_with": ["PET-MAD", "PET-OMATPES", "MACE-MPA-0"]}, {"method": "PET-OMATPES (a learned potential that was trained on r²SCAN), at its own relaxed structure and not DFT's", "program": "UPET 0.3.1; MACE 0.3.16; ASE 3.30", "calculation": "a look by learned potentials", "values": {"volume": 13.3}, "minus_measured": {"volume": 0.26}, "vCPU_hours": 0.33, "longest_run": "The learned potentials MACE-MPA-0, PET-MAD, PET-OMat and PET-OMATPES, relaxation in each (18 atoms): 42 s on 4 vCPUs (AMD EPYC)", "time_is_shared_with": ["PET-MAD", "PET-OMat", "MACE-MPA-0"]}], "the local density approximation": [{"method": "LDA", "program": "our DFT code", "values": {"volume": 12.76, "a": 4.539, "b": 4.538, "c": 5.508, "β": 115.85}, "minus_measured": {"volume": -0.28, "a": -0.049, "b": -0.03, "c": -0.027, "β": -0.07}, "volume_above_measured_percent": -2.1, "vCPU_hours": 0.21, "longest_run": "Our DFT code, LDA single point with band energies (8 atoms, 420 k-points, bands at 2,099 k-points): 17 s on 16 vCPUs (AMD EPYC)"}], "GGAs": [{"method": "AM05", "program": "VASP 6.6.1", "values": {"volume": 12.83, "a": 4.571, "b": 4.578, "c": 5.497, "β": 116.86}, "minus_measured": {"volume": -0.21, "a": -0.017, "b": 0.01, "c": -0.038, "β": 0.94}, "volume_above_measured_percent": -1.6}, {"method": "BLYP", "program": "our DFT code", "values": {"volume": 14.45, "a": 4.716, "b": 4.594, "c": 5.83, "β": 113.76}, "minus_measured": {"volume": 1.41, "a": 0.128, "b": 0.026, "c": 0.295, "β": -2.16}, "volume_above_measured_percent": 10.8, "vCPU_hours": 0.3, "longest_run": "Our DFT code, BLYP single point with band energies (8 atoms, 420 k-points, bands at 920 k-points): 22 s on 16 vCPUs (AMD EPYC)"}, {"method": "PBE", "program": "VASP 6.6.1", "values": {"volume": 13.45, "a": 4.609, "b": 4.597, "c": 5.613, "β": 115.24}, "minus_measured": {"volume": 0.41, "a": 0.021, "b": 0.029, "c": 0.078, "β": -0.68}, "volume_above_measured_percent": 3.1}, {"method": "PBE", "program": "our DFT code", "values": {"volume": 13.44, "a": 4.608, "b": 4.597, "c": 5.612, "β": 115.25}, "minus_measured": {"volume": 0.4, "a": 0.02, "b": 0.029, "c": 0.077, "β": -0.67}, "volume_above_measured_percent": 3.0, "vCPU_hours": 0.26, "longest_run": "Our DFT code, PBE single point with band energies (8 atoms, 420 k-points, bands at 1,909 k-points): 25 s on 16 vCPUs (Intel Xeon)"}, {"method": "PBEsol", "program": "our DFT code", "values": {"volume": 12.97, "a": 4.571, "b": 4.57, "c": 5.532, "β": 116.09}, "minus_measured": {"volume": -0.07, "a": -0.017, "b": 0.002, "c": -0.003, "β": 0.17}, "volume_above_measured_percent": -0.5, "vCPU_hours": 0.44, "longest_run": "Our DFT code, PBEsol single point with band energies (8 atoms, 420 k-points, bands at 1,983 k-points): 66 s on 16 vCPUs (Intel Xeon)"}, {"method": "PBEsol", "program": "VASP 6.6.1", "values": {"volume": 12.98, "a": 4.573, "b": 4.571, "c": 5.533, "β": 116.11}, "minus_measured": {"volume": -0.06, "a": -0.015, "b": 0.003, "c": -0.002, "β": 0.19}, "volume_above_measured_percent": -0.5}, {"method": "revPBE", "program": "our DFT code", "values": {"volume": 13.59, "a": 4.625, "b": 4.611, "c": 5.636, "β": 115.18}, "minus_measured": {"volume": 0.55, "a": 0.037, "b": 0.043, "c": 0.101, "β": -0.74}, "volume_above_measured_percent": 4.2, "vCPU_hours": 0.21, "longest_run": "Our DFT code, revPBE single point with band energies (8 atoms, 420 k-points, bands at 1,856 k-points): 14 s on 16 vCPUs (AMD EPYC)"}, {"method": "RPBE", "program": "our DFT code", "values": {"volume": 13.65, "a": 4.631, "b": 4.616, "c": 5.645, "β": 115.14}, "minus_measured": {"volume": 0.61, "a": 0.043, "b": 0.048, "c": 0.11, "β": -0.78}, "volume_above_measured_percent": 4.7, "vCPU_hours": 0.43, "longest_run": "Our DFT code, RPBE single point with band energies (8 atoms, 420 k-points, bands at 1,856 k-points): 63 s on 16 vCPUs (Intel Xeon)"}], "GGAs with dispersion forces": [{"method": "BEEF-vdW", "program": "VASP 6.6.1", "values": {"volume": 13.47, "a": 4.623, "b": 4.616, "c": 5.599, "β": 115.62}, "minus_measured": {"volume": 0.43, "a": 0.035, "b": 0.048, "c": 0.064, "β": -0.3}, "volume_above_measured_percent": 3.2}, {"method": "optB86b-vdW", "program": "VASP 6.6.1", "values": {"volume": 13.3, "a": 4.596, "b": 4.586, "c": 5.59, "β": 115.39}, "minus_measured": {"volume": 0.26, "a": 0.008, "b": 0.018, "c": 0.055, "β": -0.53}, "volume_above_measured_percent": 2.0}, {"method": "optB88-vdW", "program": "VASP 6.6.1", "values": {"volume": 13.66, "a": 4.622, "b": 4.585, "c": 5.665, "β": 114.43}, "minus_measured": {"volume": 0.62, "a": 0.034, "b": 0.017, "c": 0.13, "β": -1.49}, "volume_above_measured_percent": 4.8}, {"method": "PBE+D3", "program": "our DFT code", "values": {"volume": 12.91, "a": 4.571, "b": 4.576, "c": 5.513, "β": 116.4}, "minus_measured": {"volume": -0.13, "a": -0.017, "b": 0.008, "c": -0.022, "β": 0.48}, "volume_above_measured_percent": -1.0, "vCPU_hours": 0.21, "longest_run": "Our DFT code, PBE+D3 single point with band energies (8 atoms, 420 k-points, bands at 1,983 k-points): 16 s on 16 vCPUs (AMD EPYC)"}, {"method": "rev-vdW-DF2", "program": "VASP 6.6.1", "values": {"volume": 13.34, "a": 4.598, "b": 4.585, "c": 5.597, "β": 115.28}, "minus_measured": {"volume": 0.3, "a": 0.01, "b": 0.017, "c": 0.062, "β": -0.64}, "volume_above_measured_percent": 2.3}, {"method": "revPBE+D3", "program": "our DFT code", "values": {"volume": 12.59, "a": 4.555, "b": 4.568, "c": 5.453, "β": 117.4}, "minus_measured": {"volume": -0.45, "a": -0.033, "b": 0.0, "c": -0.082, "β": 1.48}, "volume_above_measured_percent": -3.5, "vCPU_hours": 0.21, "longest_run": "Our DFT code, revPBE+D3 single point with band energies (8 atoms, 440 k-points, bands at 2,060 k-points): 18 s on 16 vCPUs (Intel Xeon)"}, {"method": "rVV10", "program": "VASP 6.6.1", "values": {"volume": 13.83, "a": 4.631, "b": 4.619, "c": 5.681, "β": 114.4}, "minus_measured": {"volume": 0.79, "a": 0.043, "b": 0.051, "c": 0.146, "β": -1.52}, "volume_above_measured_percent": 6.1}, {"method": "vdW-DF-cx", "program": "VASP 6.6.1", "values": {"volume": 13.11, "a": 4.586, "b": 4.582, "c": 5.551, "β": 115.95}, "minus_measured": {"volume": 0.07, "a": -0.002, "b": 0.014, "c": 0.016, "β": 0.03}, "volume_above_measured_percent": 0.5}, {"method": "vdW-DF2", "program": "VASP 6.6.1", "values": {"volume": 14.91, "a": 4.75, "b": 4.633, "c": 5.906, "β": 113.38}, "minus_measured": {"volume": 1.87, "a": 0.162, "b": 0.065, "c": 0.371, "β": -2.54}, "volume_above_measured_percent": 14.3}, {"method": "vdW-DF3-opt2", "program": "VASP 6.6.1", "values": {"volume": 13.3, "a": 4.594, "b": 4.582, "c": 5.591, "β": 115.32}, "minus_measured": {"volume": 0.26, "a": 0.006, "b": 0.014, "c": 0.056, "β": -0.6}, "volume_above_measured_percent": 2.0}], "meta-GGAs": [{"method": "LAK", "program": "VASP 6.6.1", "values": {"volume": 13.5, "a": 4.6, "b": 4.603, "c": 5.616, "β": 114.78}, "minus_measured": {"volume": 0.46, "a": 0.012, "b": 0.035, "c": 0.081, "β": -1.14}, "volume_above_measured_percent": 3.5}, {"method": "MS2", "program": "VASP 6.6.1", "values": {"volume": 12.97, "a": 4.579, "b": 4.575, "c": 5.52, "β": 116.22}, "minus_measured": {"volume": -0.07, "a": -0.009, "b": 0.007, "c": -0.015, "β": 0.3}, "volume_above_measured_percent": -0.6}, {"method": "OFR2", "program": "VASP 6.6.1", "values": {"volume": 13.16, "a": 4.552, "b": 4.559, "c": 5.584, "β": 114.73}, "minus_measured": {"volume": 0.12, "a": -0.036, "b": -0.009, "c": 0.049, "β": -1.19}, "volume_above_measured_percent": 0.9}, {"method": "revTPSS", "program": "VASP 6.6.1", "values": {"volume": 12.86, "a": 4.585, "b": 4.594, "c": 5.491, "β": 117.19}, "minus_measured": {"volume": -0.18, "a": -0.003, "b": 0.026, "c": -0.044, "β": 1.27}, "volume_above_measured_percent": -1.4}, {"method": "r²SCAN", "program": "our DFT code", "values": {"volume": 13.19, "a": 4.563, "b": 4.567, "c": 5.584, "β": 114.92}, "minus_measured": {"volume": 0.15, "a": -0.025, "b": -0.001, "c": 0.049, "β": -1.0}, "volume_above_measured_percent": 1.1, "vCPU_hours": 0.36, "longest_run": "Our DFT code, r²SCAN single point with band energies (8 atoms, 420 k-points, bands at 1,982 k-points): 32 s on 16 vCPUs (AMD EPYC)"}, {"method": "r²SCAN", "program": "VASP 6.6.1", "values": {"volume": 13.2, "a": 4.562, "b": 4.565, "c": 5.588, "β": 114.83}, "minus_measured": {"volume": 0.16, "a": -0.026, "b": -0.003, "c": 0.053, "β": -1.09}, "volume_above_measured_percent": 1.2}, {"method": "r²SCAN", "program": "ABINIT 10.8.3", "values": {"volume": 13.22, "a": 4.564, "b": 4.567, "c": 5.591, "β": 114.8}, "minus_measured": {"volume": 0.18, "a": -0.024, "b": -0.001, "c": 0.056, "β": -1.12}, "volume_above_measured_percent": 1.4}, {"method": "r²SCAN+D3", "program": "our DFT code", "values": {"volume": 12.94, "a": 4.548, "b": 4.561, "c": 5.532, "β": 115.56}, "minus_measured": {"volume": -0.1, "a": -0.04, "b": -0.007, "c": -0.003, "β": -0.36}, "volume_above_measured_percent": -0.8, "vCPU_hours": 0.3, "longest_run": "Our DFT code, r²SCAN+D3 relaxation (8 atoms, 350 k-points, 6 steps): 18 s on 16 vCPUs (Intel Xeon)"}, {"method": "r²SCAN+D4", "program": "our DFT code", "values": {"volume": 13.01, "a": 4.552, "b": 4.562, "c": 5.547, "β": 115.35}, "minus_measured": {"volume": -0.03, "a": -0.036, "b": -0.006, "c": 0.012, "β": -0.57}, "volume_above_measured_percent": -0.2, "vCPU_hours": 0.4, "longest_run": "Our DFT code, r²SCAN+D4 single point with band energies (8 atoms, 420 k-points, bands at 1,966 k-points): 39 s on 16 vCPUs (AMD EPYC)"}, {"method": "r²SCAN+rVV10", "program": "our DFT code", "values": {"volume": 13.07, "a": 4.557, "b": 4.566, "c": 5.557, "β": 115.28}, "minus_measured": {"volume": 0.03, "a": -0.031, "b": -0.002, "c": 0.022, "β": -0.64}, "volume_above_measured_percent": 0.2, "vCPU_hours": 0.52, "longest_run": "Our DFT code, r²SCAN+rVV10 single point with band energies (8 atoms, 420 k-points, bands at 1,982 k-points): 38 s on 16 vCPUs (AMD EPYC)"}, {"method": "r²SCAN-L", "program": "VASP 6.6.1", "values": {"volume": 13.51, "a": 4.579, "b": 4.573, "c": 5.65, "β": 114}, "minus_measured": {"volume": 0.47, "a": -0.009, "b": 0.005, "c": 0.115, "β": -1.92}, "volume_above_measured_percent": 3.6}, {"method": "SCAN", "program": "VASP 6.6.1", "values": {"volume": 12.89, "a": 4.548, "b": 4.561, "c": 5.528, "β": 115.96}, "minus_measured": {"volume": -0.15, "a": -0.04, "b": -0.007, "c": -0.007, "β": 0.04}, "volume_above_measured_percent": -1.2}], "hybrid functionals": [{"method": "B3LYP", "program": "our DFT code", "values": {"volume": 13.78, "a": 4.667, "b": 4.544, "c": 5.691, "β": 114}, "minus_measured": {"volume": 0.74, "a": 0.079, "b": -0.024, "c": 0.156, "β": -1.92}, "volume_above_measured_percent": 5.7, "vCPU_hours": 2.7, "longest_run": "Our DFT code, B3LYP single point (8 atoms, 126 k-points, spin-polarised): 2.6 min on 16 vCPUs (AMD EPYC)"}, {"method": "HSE06", "program": "our DFT code", "values": {"volume": 12.95, "a": 4.572, "b": 4.542, "c": 5.529, "β": 115.51}, "minus_measured": {"volume": -0.09, "a": -0.016, "b": -0.026, "c": -0.006, "β": -0.41}, "volume_above_measured_percent": -0.7, "vCPU_hours": 3.0, "longest_run": "Our DFT code, HSE06 single point (8 atoms, 126 k-points, spin-polarised): 4.2 min on 16 vCPUs (Intel Xeon)"}, {"method": "HSE06", "program": "VASP 6.6.1", "values": {"volume": 12.95, "a": 4.572, "b": 4.543, "c": 5.531, "β": 115.64}, "minus_measured": {"volume": -0.09, "a": -0.016, "b": -0.025, "c": -0.004, "β": -0.28}, "volume_above_measured_percent": -0.7}, {"method": "HSE06+D3", "program": "our DFT code", "values": {"volume": 12.36, "a": 4.524, "b": 4.522, "c": 5.421, "β": 116.9}, "minus_measured": {"volume": -0.68, "a": -0.064, "b": -0.046, "c": -0.114, "β": 0.98}, "volume_above_measured_percent": -5.2, "vCPU_hours": 3.0, "longest_run": "Our DFT code, HSE06+D3 relaxation (8 atoms, 126 k-points, 7 steps): 6.0 min on 16 vCPUs (Intel Xeon)"}, {"method": "HSEsol", "program": "our DFT code", "values": {"volume": 12.69, "a": 4.546, "b": 4.526, "c": 5.486, "β": 115.92}, "minus_measured": {"volume": -0.35, "a": -0.042, "b": -0.042, "c": -0.049, "β": 0.0}, "volume_above_measured_percent": -2.7, "vCPU_hours": 3.9, "longest_run": "Our DFT code, HSEsol relaxation (8 atoms, 126 k-points, 6 steps): 5.5 min on 16 vCPUs (Intel Xeon)"}, {"method": "PBE0", "program": "our DFT code", "values": {"volume": 12.93, "a": 4.571, "b": 4.541, "c": 5.521, "β": 115.5}, "minus_measured": {"volume": -0.11, "a": -0.017, "b": -0.027, "c": -0.014, "β": -0.42}, "volume_above_measured_percent": -0.9, "vCPU_hours": 2.0, "longest_run": "Our DFT code, PBE0 single point (8 atoms, 126 k-points, spin-polarised): 4.0 min on 16 vCPUs (Intel Xeon)"}, {"method": "r²SCAN0", "program": "our DFT code", "values": {"volume": 12.76, "a": 4.544, "b": 4.528, "c": 5.499, "β": 115.58}, "minus_measured": {"volume": -0.28, "a": -0.044, "b": -0.04, "c": -0.036, "β": -0.34}, "volume_above_measured_percent": -2.2, "vCPU_hours": 1.9, "longest_run": "Our DFT code, r²SCAN0 single point (8 atoms, 126 k-points, spin-polarised): 2.0 min on 16 vCPUs (Intel Xeon)"}, {"method": "r²SCANh", "program": "our DFT code", "values": {"volume": 13.0, "a": 4.557, "b": 4.552, "c": 5.546, "β": 115.31}, "minus_measured": {"volume": -0.04, "a": -0.031, "b": -0.016, "c": 0.011, "β": -0.61}, "volume_above_measured_percent": -0.3, "vCPU_hours": 1.9, "longest_run": "Our DFT code, r²SCANh relaxation (8 atoms, 126 k-points, 6 steps): 3.0 min on 16 vCPUs (AMD EPYC)"}]}}